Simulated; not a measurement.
{"formula": "NaVSi2O6", "space_group": "C2/c", "property": "magnetic order and moments", "units": {}, "notes": ["A real order can be non-collinear, or repeat over a longer distance than any of the few arrangements that are calculated.", "A calculated order is given here only by its sort, so an antiferromagnetic one may have another pattern than the measured one.", "The measured volume is a single paper's, mostly at room temperature, and other papers' can differ from it by 1 or 2%.", "The starting structure is a measured one from the Crystallography Open Database, with 20 atoms in the primitive cell.", "The ground states with a U are in r²SCAN+U (U = 1 eV on V) and PBE+U (U = 2.4 eV on V).", "Each ground state has the lowest of a few collinear magnetic orders, which needn't be the real crystal's.", "A method without structure_from relaxed the crystal itself. Its time sums all of its runs on this crystal, with any search of magnetic orders. A method with structure_from starts from that ground state, whose runs its time leaves out, and so does one with relaxed_again_from, which then relaxes the crystal by its own method. Runs on elements and free atoms, which many crystals share, are mostly left out too. Machines differ, so like runs' times can differ severalfold. K-points are counted before symmetry."], "notes_on_several_methods": [{"methods": ["LDA, among collinear orders", "AM05, among collinear orders", "PBEsol, among collinear orders", "optB86b-vdW, among collinear orders", "rev-vdW-DF2, among collinear orders", "vdW-DF-cx, among collinear orders", "vdW-DF3-opt2, among collinear orders"], "note": "The ground state's runs didn't search the filling of the open d or f shell, so a state of lower energy, perhaps with a gap, may have been missed."}], "measured": [{"quantity": "magnetic order", "value": "antiferromagnetic", "conditions": "by Raman scattering, on a powder, at low temperature", "source": "Konstantinović et al., arXiv:cond-mat/0210191, 2002"}], "calculated": {"the local density approximation": [{"method": "LDA, among collinear orders", "program": "our DFT code", "qualified_as": {"magnetic order": "undecided"}, "values": {"magnetic order": "ferromagnetic"}, "volume_above_measured_percent": -3.9, "vCPU_hours": 2.5, "longest_run": "Our DFT code, LDA single point (40 atoms, 240 k-points, spin-polarised): 61 s on 16 vCPUs (Intel Xeon)"}], "GGAs": [{"method": "AM05, among collinear orders", "program": "VASP 6.6.1", "qualified_as": {"magnetic order": "undecided"}, "values": {"magnetic order": "ferromagnetic"}, "volume_above_measured_percent": 0.8}, {"method": "BLYP, among collinear orders", "program": "our DFT code", "values": {"magnetic order": "antiferromagnetic"}, "volume_above_measured_percent": 5.9, "vCPU_hours": 1.5, "longest_run": "Our DFT code, BLYP single point with band energies (40 atoms, 112 k-points, bands at 173 k-points, spin-polarised): 65 s on 16 vCPUs (AMD EPYC)"}, {"method": "PBE, among collinear orders", "program": "our DFT code", "values": {"magnetic order": "antiferromagnetic"}, "volume_above_measured_percent": 3.3, "vCPU_hours": 2.3, "longest_run": "Our DFT code, PBE single point with band energies (40 atoms, 224 k-points, bands at 170 k-points, spin-polarised): 79 s on 16 vCPUs (AMD EPYC)"}, {"method": "PBEsol, among collinear orders", "program": "our DFT code", "qualified_as": {"magnetic order": "undecided"}, "values": {"magnetic order": "ferromagnetic"}, "volume_above_measured_percent": -0.3, "vCPU_hours": 2.7, "longest_run": "Our DFT code, PBEsol single point (40 atoms, 240 k-points, spin-polarised): 54 s on 16 vCPUs (AMD EPYC)"}, {"method": "revPBE, among collinear orders", "program": "our DFT code", "values": {"magnetic order": "antiferromagnetic"}, "volume_above_measured_percent": 5.9, "vCPU_hours": 1.6, "longest_run": "Our DFT code, revPBE single point with band energies (40 atoms, 112 k-points, bands at 173 k-points, spin-polarised): 1.7 min on 16 vCPUs (Intel Xeon)"}, {"method": "RPBE, among collinear orders", "program": "our DFT code", "values": {"magnetic order": "antiferromagnetic"}, "volume_above_measured_percent": 6.7, "vCPU_hours": 2.1, "longest_run": "Our DFT code, RPBE single point with band energies (40 atoms, 112 k-points, bands at 173 k-points, spin-polarised): 99 s on 16 vCPUs (AMD EPYC)"}], "GGAs with dispersion forces": [{"method": "BEEF-vdW, among collinear orders", "program": "VASP 6.6.1", "values": {"magnetic order": "antiferromagnetic"}, "volume_above_measured_percent": 3.7}, {"method": "optB86b-vdW, among collinear orders", "program": "VASP 6.6.1", "qualified_as": {"magnetic order": "undecided"}, "values": {"magnetic order": "ferromagnetic"}, "volume_above_measured_percent": 0.5}, {"method": "optB88-vdW, among collinear orders", "program": "VASP 6.6.1", "values": {"magnetic order": "antiferromagnetic"}, "volume_above_measured_percent": 1.1}, {"method": "PBE+D3, among collinear orders", "program": "our DFT code", "values": {"magnetic order": "antiferromagnetic"}, "volume_above_measured_percent": 0.3, "vCPU_hours": 1.5, "longest_run": "Our DFT code, PBE+D3 relaxation (20 atoms, 175 k-points, spin-polarised, 11 steps): 52 s on 16 vCPUs (Intel Xeon)"}, {"method": "rev-vdW-DF2, among collinear orders", "program": "VASP 6.6.1", "qualified_as": {"magnetic order": "undecided"}, "values": {"magnetic order": "ferromagnetic"}, "volume_above_measured_percent": 0.8}, {"method": "revPBE+D3, among collinear orders", "program": "our DFT code", "values": {"magnetic order": "antiferromagnetic"}, "volume_above_measured_percent": -0.1, "vCPU_hours": 1.8, "longest_run": "Our DFT code, revPBE+D3 single point with band energies (20 atoms, 224 k-points, bands at 185 k-points, spin-polarised): 60 s on 16 vCPUs (AMD EPYC)"}, {"method": "rVV10, among collinear orders", "program": "VASP 6.6.1", "values": {"magnetic order": "antiferromagnetic"}, "volume_above_measured_percent": 2.5}, {"method": "vdW-DF-cx, among collinear orders", "program": "VASP 6.6.1", "qualified_as": {"magnetic order": "undecided"}, "values": {"magnetic order": "ferromagnetic"}, "volume_above_measured_percent": 0.1}, {"method": "vdW-DF2, among collinear orders", "program": "VASP 6.6.1", "values": {"magnetic order": "antiferromagnetic"}, "volume_above_measured_percent": 5.9}, {"method": "vdW-DF3-opt2, among collinear orders", "program": "VASP 6.6.1", "qualified_as": {"magnetic order": "undecided"}, "values": {"magnetic order": "ferromagnetic"}, "volume_above_measured_percent": 0.2}], "meta-GGAs": [{"method": "LAK, among collinear orders", "program": "VASP 6.6.1", "values": {"magnetic order": "antiferromagnetic"}, "volume_above_measured_percent": 1.0}, {"method": "MS2, among collinear orders", "program": "VASP 6.6.1", "qualified_as": {"magnetic order": "undecided"}, "values": {"magnetic order": "ferromagnetic"}, "volume_above_measured_percent": -0.1}, {"method": "revTPSS, among collinear orders", "program": "VASP 6.6.1", "qualified_as": {"magnetic order": "undecided"}, "caution": "Some of these results are doubtful; see the notes after them.", "values": {"magnetic order": "ferromagnetic"}, "volume_above_measured_percent": 1.5, "notes_on_the_results": {"notes": ["The rougher runs and the final ones disagree by far more than their k-points explain, so they probably reached different fillings of the orbitals. So the differences from parallel spins in the list aren't couplings of the spins and aren't counted as such, and the order is in doubt."]}}, {"method": "r²SCAN+D3, among collinear orders", "program": "our DFT code", "values": {"magnetic order": "antiferromagnetic"}, "volume_above_measured_percent": -1.3, "vCPU_hours": 1.5, "longest_run": "Our DFT code, r²SCAN+D3 single point with band energies (20 atoms, 175 k-points, bands at 107 k-points, spin-polarised): 73 s on 16 vCPUs (AMD EPYC)"}, {"method": "r²SCAN+D4, among collinear orders", "program": "our DFT code", "values": {"magnetic order": "antiferromagnetic"}, "volume_above_measured_percent": -0.9, "vCPU_hours": 1.2, "longest_run": "Our DFT code, r²SCAN+D4 single point with band energies (20 atoms, 175 k-points, bands at 107 k-points, spin-polarised): 35 s on 16 vCPUs (AMD EPYC)"}, {"method": "r²SCAN+rVV10, among collinear orders", "program": "our DFT code", "values": {"magnetic order": "antiferromagnetic"}, "volume_above_measured_percent": -1.1, "vCPU_hours": 1.3, "longest_run": "Our DFT code, r²SCAN+rVV10 single point with band energies (20 atoms, 175 k-points, bands at 25 k-points, spin-polarised): 35 s on 16 vCPUs (AMD EPYC)"}, {"method": "r²SCAN, among collinear orders", "program": "our DFT code", "values": {"magnetic order": "antiferromagnetic"}, "volume_above_measured_percent": 0.0, "vCPU_hours": 1.4, "longest_run": "Our DFT code, r²SCAN single point with band energies (20 atoms, 175 k-points, bands at 25 k-points, spin-polarised): 40 s on 16 vCPUs (Intel Xeon)"}, {"method": "r²SCAN, among collinear orders", "program": "VASP 6.6.1", "values": {"magnetic order": "antiferromagnetic"}, "volume_above_measured_percent": -0.1}, {"method": "SCAN, among collinear orders", "program": "VASP 6.6.1", "values": {"magnetic order": "antiferromagnetic"}, "volume_above_measured_percent": -0.7}], "functionals with a Hubbard U": [{"method": "PBE+U, among collinear orders", "program": "our DFT code", "values": {"magnetic order": "antiferromagnetic"}, "volume_above_measured_percent": 4.0, "vCPU_hours": 0.99, "longest_run": "Our DFT code, PBE+U search for the lowest filling of the orbitals (20 atoms, 12 k-points, spin-polarised, light settings): 58 s on 4 vCPUs (AMD EPYC)"}, {"method": "r²SCAN+U, among collinear orders", "program": "our DFT code", "values": {"magnetic order": "antiferromagnetic"}, "volume_above_measured_percent": 0.2, "vCPU_hours": 1.7, "longest_run": "Our DFT code, r²SCAN+U search for the lowest filling of the orbitals (20 atoms, 12 k-points, spin-polarised, light settings): 90 s on 4 vCPUs (AMD EPYC)"}], "hybrid functionals": [{"method": "B3LYP, among a few collinear orders from r²SCAN's search", "program": "our DFT code", "values": {"magnetic order": "antiferromagnetic"}, "volume_above_measured_percent": 2.7, "vCPU_hours": 7.7, "longest_run": "Our DFT code, B3LYP single point (20 atoms, 30 k-points, spin-polarised): 5.0 min on 16 vCPUs (AMD EPYC)"}, {"method": "HSE06+D3, among a few collinear orders from r²SCAN's search", "program": "our DFT code", "values": {"magnetic order": "antiferromagnetic"}, "volume_above_measured_percent": -2.4, "vCPU_hours": 4.5, "longest_run": "Our DFT code, HSE06+D3 single point (20 atoms, 30 k-points, spin-polarised): 2.9 min on 16 vCPUs (AMD EPYC)"}, {"method": "HSE06, among a few collinear orders from r²SCAN's search", "program": "our DFT code", "values": {"magnetic order": "antiferromagnetic"}, "volume_above_measured_percent": 0.5, "vCPU_hours": 5.9, "longest_run": "Our DFT code, HSE06 single point (20 atoms, 30 k-points, spin-polarised): 4.7 min on 16 vCPUs (AMD EPYC)"}, {"method": "HSEsol, among a few collinear orders from r²SCAN's search", "program": "our DFT code", "values": {"magnetic order": "antiferromagnetic"}, "volume_above_measured_percent": -1.9, "vCPU_hours": 12, "longest_run": "Our DFT code, HSEsol relaxation (20 atoms, 30 k-points, spin-polarised, 4 steps): 12 min on 16 vCPUs (Intel Xeon)"}, {"method": "PBE0, among a few collinear orders from r²SCAN's search", "program": "our DFT code", "values": {"magnetic order": "antiferromagnetic"}, "volume_above_measured_percent": 0.4, "vCPU_hours": 5.0, "longest_run": "Our DFT code, PBE0 single point (20 atoms, 30 k-points, spin-polarised): 2.5 min on 16 vCPUs (AMD EPYC)"}, {"method": "r²SCAN0, among a few collinear orders from r²SCAN's search", "program": "our DFT code", "values": {"magnetic order": "antiferromagnetic"}, "volume_above_measured_percent": -1.4, "vCPU_hours": 6.0, "longest_run": "Our DFT code, r²SCAN0 relaxation (20 atoms, 30 k-points, spin-polarised, 5 steps): 5.0 min on 16 vCPUs (Intel Xeon)"}, {"method": "r²SCANh, among a few collinear orders from r²SCAN's search", "program": "our DFT code", "values": {"magnetic order": "antiferromagnetic"}, "volume_above_measured_percent": -0.6, "vCPU_hours": 4.3, "longest_run": "Our DFT code, r²SCANh single point (20 atoms, 30 k-points, spin-polarised): 2.1 min on 16 vCPUs (AMD EPYC)"}]}, "without_a_value": [{"methods": ["OFR2 in VASP"], "why": "Our set-up doesn't run it."}]}